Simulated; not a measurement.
{"formula": "Pd2Ga", "space_group": "Pnma", "property": "cell", "units": {"volume": "Å³ per atom", "a": "Å", "b": "Å", "c": "Å"}, "notes": ["The measured volume is a single paper's, mostly at room temperature, and other papers' can differ from it by 1 or 2%.", "A calculated cell leaves out zero-point and thermal expansion, unless its method names them.", "The starting structure is a measured one from the Crystallography Open Database, with 12 atoms in the primitive cell.", "A method without structure_from relaxed the crystal itself. Its time sums all of its runs on this crystal, with any search of magnetic orders. A method with structure_from starts from that ground state, whose runs its time leaves out, and so does one with relaxed_again_from, which then relaxes the crystal by its own method. Runs on elements and free atoms, which many crystals share, are mostly left out too. Machines differ, so like runs' times can differ severalfold. K-points are counted before symmetry."], "measured": [{"quantity": "volume", "value": 14.43, "conditions": "at 295 K", "source": "Kovnir et al., Zeitschrift für Kristallographie - New Crystal Structures 223, 7, 2008; COD 8102983"}, {"quantity": "a", "value": 5.483, "conditions": "at 295 K", "source": "Kovnir et al., Zeitschrift für Kristallographie - New Crystal Structures 223, 7, 2008; COD 8102983"}, {"quantity": "b", "value": 4.056, "conditions": "at 295 K", "source": "Kovnir et al., Zeitschrift für Kristallographie - New Crystal Structures 223, 7, 2008; COD 8102983"}, {"quantity": "c", "value": 7.786, "conditions": "at 295 K", "source": "Kovnir et al., Zeitschrift für Kristallographie - New Crystal Structures 223, 7, 2008; COD 8102983"}], "calculated": {"learned potentials": [{"method": "MACE-MPA-0 (a learned potential that was trained on PBE), at its own relaxed structure and not DFT's", "program": "UPET 0.3.1; MACE 0.3.16; ASE 3.30", "calculation": "a look by learned potentials", "values": {"volume": 15.03}, "minus_measured": {"volume": 0.6}, "vCPU_hours": 0.29, "longest_run": "The learned potentials MACE-MPA-0, PET-MAD, PET-OMat and PET-OMATPES, relaxation in each (16 atoms): 36 s on 4 vCPUs (AMD EPYC)", "time_is_shared_with": ["PET-MAD", "PET-OMATPES", "PET-OMat"]}, {"method": "PET-MAD (a learned potential that was trained on r²SCAN), at its own relaxed structure and not DFT's", "program": "UPET 0.3.1; MACE 0.3.16; ASE 3.30", "calculation": "a look by learned potentials", "values": {"volume": 14.57}, "minus_measured": {"volume": 0.14}, "vCPU_hours": 0.29, "longest_run": "The learned potentials MACE-MPA-0, PET-MAD, PET-OMat and PET-OMATPES, relaxation in each (16 atoms): 36 s on 4 vCPUs (AMD EPYC)", "time_is_shared_with": ["PET-OMATPES", "PET-OMat", "MACE-MPA-0"]}, {"method": "PET-OMat (a learned potential that was trained on PBE), at its own relaxed structure and not DFT's", "program": "UPET 0.3.1; MACE 0.3.16; ASE 3.30", "calculation": "a look by learned potentials", "values": {"volume": 15.04}, "minus_measured": {"volume": 0.61}, "vCPU_hours": 0.29, "longest_run": "The learned potentials MACE-MPA-0, PET-MAD, PET-OMat and PET-OMATPES, relaxation in each (16 atoms): 36 s on 4 vCPUs (AMD EPYC)", "time_is_shared_with": ["PET-MAD", "PET-OMATPES", "MACE-MPA-0"]}, {"method": "PET-OMATPES (a learned potential that was trained on r²SCAN), at its own relaxed structure and not DFT's", "program": "UPET 0.3.1; MACE 0.3.16; ASE 3.30", "calculation": "a look by learned potentials", "values": {"volume": 14.66}, "minus_measured": {"volume": 0.23}, "vCPU_hours": 0.29, "longest_run": "The learned potentials MACE-MPA-0, PET-MAD, PET-OMat and PET-OMATPES, relaxation in each (16 atoms): 36 s on 4 vCPUs (AMD EPYC)", "time_is_shared_with": ["PET-MAD", "PET-OMat", "MACE-MPA-0"]}], "the local density approximation": [{"method": "LDA", "program": "our DFT code", "values": {"volume": 13.91, "a": 5.424, "b": 4.001, "c": 7.694}, "minus_measured": {"volume": -0.52, "a": -0.059, "b": -0.055, "c": -0.092}, "volume_above_measured_percent": -3.6, "vCPU_hours": 0.15, "longest_run": "Our DFT code, LDA single point (12 atoms, 540 k-points): 14 s on 4 vCPUs (AMD EPYC)"}], "GGAs": [{"method": "AM05", "program": "VASP 6.6.1", "values": {"volume": 14.26, "a": 5.449, "b": 4.046, "c": 7.762}, "minus_measured": {"volume": -0.17, "a": -0.034, "b": -0.01, "c": -0.024}, "volume_above_measured_percent": -1.2}, {"method": "BLYP", "program": "our DFT code", "values": {"volume": 16.14, "a": 5.915, "b": 4.093, "c": 8.003}, "minus_measured": {"volume": 1.71, "a": 0.432, "b": 0.037, "c": 0.217}, "volume_above_measured_percent": 11.9, "vCPU_hours": 0.18, "longest_run": "Our DFT code, BLYP relaxation (12 atoms, 210 k-points, 6 steps): 16 s on 16 vCPUs (Intel Xeon)"}, {"method": "PBE", "program": "VASP 6.6.1", "values": {"volume": 15.04, "a": 5.581, "b": 4.103, "c": 7.883}, "minus_measured": {"volume": 0.61, "a": 0.098, "b": 0.047, "c": 0.097}, "volume_above_measured_percent": 4.2}, {"method": "PBE", "program": "our DFT code", "values": {"volume": 15.03, "a": 5.58, "b": 4.101, "c": 7.884}, "minus_measured": {"volume": 0.6, "a": 0.097, "b": 0.045, "c": 0.098}, "volume_above_measured_percent": 4.2, "vCPU_hours": 0.22, "longest_run": "Our DFT code, PBE single point (12 atoms, 490 k-points): 23 s on 4 vCPUs (AMD EPYC)"}, {"method": "PBEsol", "program": "our DFT code", "values": {"volume": 14.31, "a": 5.464, "b": 4.048, "c": 7.764}, "minus_measured": {"volume": -0.12, "a": -0.019, "b": -0.008, "c": -0.022}, "volume_above_measured_percent": -0.8, "vCPU_hours": 0.22, "longest_run": "Our DFT code, PBEsol single point (12 atoms, 540 k-points): 22 s on 4 vCPUs (Intel Xeon)"}, {"method": "PBEsol", "program": "VASP 6.6.1", "values": {"volume": 14.33, "a": 5.464, "b": 4.045, "c": 7.778}, "minus_measured": {"volume": -0.1, "a": -0.019, "b": -0.011, "c": -0.008}, "volume_above_measured_percent": -0.7}, {"method": "revPBE", "program": "our DFT code", "values": {"volume": 15.33, "a": 5.624, "b": 4.122, "c": 7.935}, "minus_measured": {"volume": 0.9, "a": 0.141, "b": 0.066, "c": 0.149}, "volume_above_measured_percent": 6.2, "vCPU_hours": 0.23, "longest_run": "Our DFT code, revPBE relaxation (12 atoms, 490 k-points, 5 steps): 17 s on 16 vCPUs (Intel Xeon)"}, {"method": "RPBE", "program": "our DFT code", "values": {"volume": 15.45, "a": 5.642, "b": 4.131, "c": 7.955}, "minus_measured": {"volume": 1.02, "a": 0.159, "b": 0.075, "c": 0.169}, "volume_above_measured_percent": 7.1, "vCPU_hours": 0.17, "longest_run": "Our DFT code, RPBE single point (12 atoms, 490 k-points): 14 s on 4 vCPUs (AMD EPYC)"}], "GGAs with dispersion forces": [{"method": "BEEF-vdW", "program": "VASP 6.6.1", "values": {"volume": 15.44, "a": 5.648, "b": 4.13, "c": 7.943}, "minus_measured": {"volume": 1.01, "a": 0.165, "b": 0.074, "c": 0.157}, "volume_above_measured_percent": 7.0}, {"method": "optB86b-vdW", "program": "VASP 6.6.1", "values": {"volume": 14.68, "a": 5.523, "b": 4.072, "c": 7.832}, "minus_measured": {"volume": 0.25, "a": 0.04, "b": 0.016, "c": 0.046}, "volume_above_measured_percent": 1.7}, {"method": "optB88-vdW", "program": "VASP 6.6.1", "values": {"volume": 15.06, "a": 5.627, "b": 4.081, "c": 7.873}, "minus_measured": {"volume": 0.63, "a": 0.144, "b": 0.025, "c": 0.087}, "volume_above_measured_percent": 4.4}, {"method": "PBE+D3", "program": "our DFT code", "values": {"volume": 14.44, "a": 5.476, "b": 4.062, "c": 7.789}, "minus_measured": {"volume": 0.01, "a": -0.007, "b": 0.006, "c": 0.003}, "volume_above_measured_percent": 0.1, "vCPU_hours": 0.16, "longest_run": "Our DFT code, PBE+D3 single point (12 atoms, 504 k-points): 15 s on 4 vCPUs (AMD EPYC)"}, {"method": "rev-vdW-DF2", "program": "VASP 6.6.1", "values": {"volume": 14.75, "a": 5.536, "b": 4.076, "c": 7.842}, "minus_measured": {"volume": 0.32, "a": 0.053, "b": 0.02, "c": 0.056}, "volume_above_measured_percent": 2.2}, {"method": "revPBE+D3", "program": "our DFT code", "values": {"volume": 14.17, "a": 5.422, "b": 4.051, "c": 7.744}, "minus_measured": {"volume": -0.26, "a": -0.061, "b": -0.005, "c": -0.042}, "volume_above_measured_percent": -1.8, "vCPU_hours": 0.28, "longest_run": "Our DFT code, revPBE+D3 relaxation (12 atoms, 540 k-points, 5 steps): 35 s on 16 vCPUs (AMD EPYC)"}, {"method": "rVV10", "program": "VASP 6.6.1", "values": {"volume": 15.44, "a": 5.657, "b": 4.125, "c": 7.94}, "minus_measured": {"volume": 1.01, "a": 0.174, "b": 0.069, "c": 0.154}, "volume_above_measured_percent": 7.0}, {"method": "vdW-DF-cx", "program": "VASP 6.6.1", "values": {"volume": 14.43, "a": 5.479, "b": 4.055, "c": 7.795}, "minus_measured": {"volume": 0.0, "a": -0.004, "b": -0.001, "c": 0.009}, "volume_above_measured_percent": 0.0}, {"method": "vdW-DF2", "program": "VASP 6.6.1", "values": {"volume": 16.87, "a": 6.017, "b": 4.16, "c": 8.085}, "minus_measured": {"volume": 2.44, "a": 0.534, "b": 0.104, "c": 0.299}, "volume_above_measured_percent": 16.9}, {"method": "vdW-DF3-opt2", "program": "VASP 6.6.1", "values": {"volume": 14.69, "a": 5.528, "b": 4.071, "c": 7.833}, "minus_measured": {"volume": 0.26, "a": 0.045, "b": 0.015, "c": 0.047}, "volume_above_measured_percent": 1.8}], "meta-GGAs": [{"method": "LAK", "program": "VASP 6.6.1", "values": {"volume": 15.67, "a": 5.736, "b": 4.134, "c": 7.929}, "minus_measured": {"volume": 1.24, "a": 0.253, "b": 0.078, "c": 0.143}, "volume_above_measured_percent": 8.6}, {"method": "MS2", "program": "VASP 6.6.1", "values": {"volume": 14.33, "a": 5.471, "b": 4.043, "c": 7.773}, "minus_measured": {"volume": -0.1, "a": -0.012, "b": -0.013, "c": -0.013}, "volume_above_measured_percent": -0.7}, {"method": "OFR2", "program": "VASP 6.6.1", "values": {"volume": 14.38, "a": 5.499, "b": 4.039, "c": 7.773}, "minus_measured": {"volume": -0.05, "a": 0.016, "b": -0.017, "c": -0.013}, "volume_above_measured_percent": -0.3}, {"method": "revTPSS", "program": "VASP 6.6.1", "values": {"volume": 14.29, "a": 5.441, "b": 4.056, "c": 7.771}, "minus_measured": {"volume": -0.14, "a": -0.042, "b": 0.0, "c": -0.015}, "volume_above_measured_percent": -1.0}, {"method": "r²SCAN", "program": "our DFT code", "values": {"volume": 14.6, "a": 5.54, "b": 4.055, "c": 7.798}, "minus_measured": {"volume": 0.17, "a": 0.057, "b": -0.001, "c": 0.012}, "volume_above_measured_percent": 1.2, "vCPU_hours": 0.31, "longest_run": "Our DFT code, r²SCAN relaxation (12 atoms, 490 k-points, 5 steps): 22 s on 16 vCPUs (Intel Xeon)"}, {"method": "r²SCAN", "program": "VASP 6.6.1", "values": {"volume": 14.64, "a": 5.55, "b": 4.056, "c": 7.804}, "minus_measured": {"volume": 0.21, "a": 0.067, "b": 0.0, "c": 0.018}, "volume_above_measured_percent": 1.5}, {"method": "r²SCAN", "program": "ABINIT 10.8.3", "values": {"volume": 14.71, "a": 5.558, "b": 4.064, "c": 7.813}, "minus_measured": {"volume": 0.28, "a": 0.075, "b": 0.008, "c": 0.027}, "volume_above_measured_percent": 1.9}, {"method": "r²SCAN+D3", "program": "our DFT code", "values": {"volume": 14.33, "a": 5.487, "b": 4.041, "c": 7.757}, "minus_measured": {"volume": -0.1, "a": 0.004, "b": -0.015, "c": -0.029}, "volume_above_measured_percent": -0.7, "vCPU_hours": 0.23, "longest_run": "Our DFT code, r²SCAN+D3 single point (12 atoms, 480 k-points): 28 s on 4 vCPUs (AMD EPYC)"}, {"method": "r²SCAN+D4", "program": "our DFT code", "values": {"volume": 14.45, "a": 5.51, "b": 4.047, "c": 7.776}, "minus_measured": {"volume": 0.02, "a": 0.027, "b": -0.009, "c": -0.01}, "volume_above_measured_percent": 0.1, "vCPU_hours": 0.19, "longest_run": "Our DFT code, r²SCAN+D4 single point (12 atoms, 480 k-points): 18 s on 4 vCPUs (AMD EPYC)"}, {"method": "r²SCAN+rVV10", "program": "our DFT code", "values": {"volume": 14.4, "a": 5.498, "b": 4.046, "c": 7.769}, "minus_measured": {"volume": -0.03, "a": 0.015, "b": -0.01, "c": -0.017}, "volume_above_measured_percent": -0.2, "vCPU_hours": 0.25, "longest_run": "Our DFT code, r²SCAN+rVV10 relaxation (12 atoms, 480 k-points, 5 steps): 15 s on 16 vCPUs (AMD EPYC)"}, {"method": "r²SCAN-L", "program": "VASP 6.6.1", "values": {"volume": 14.96, "a": 5.604, "b": 4.082, "c": 7.847}, "minus_measured": {"volume": 0.53, "a": 0.121, "b": 0.026, "c": 0.061}, "volume_above_measured_percent": 3.7}, {"method": "SCAN", "program": "VASP 6.6.1", "values": {"volume": 14.43, "a": 5.521, "b": 4.039, "c": 7.764}, "minus_measured": {"volume": 0.0, "a": 0.038, "b": -0.017, "c": -0.022}, "volume_above_measured_percent": 0.0}], "hybrid functionals": [{"method": "B3LYP", "program": "our DFT code", "values": {"volume": 15.58, "a": 5.82, "b": 4.077, "c": 7.878}, "minus_measured": {"volume": 1.15, "a": 0.337, "b": 0.021, "c": 0.092}, "volume_above_measured_percent": 8.0, "vCPU_hours": 5.5, "longest_run": "Our DFT code, B3LYP relaxation (12 atoms, 90 k-points, 7 steps): 12 min on 16 vCPUs (AMD EPYC)"}, {"method": "HSE06", "program": "our DFT code", "values": {"volume": 14.65, "a": 5.574, "b": 4.052, "c": 7.782}, "minus_measured": {"volume": 0.22, "a": 0.091, "b": -0.004, "c": -0.004}, "volume_above_measured_percent": 1.5, "vCPU_hours": 3.4, "longest_run": "Our DFT code, HSE06 relaxation (12 atoms, 90 k-points, 5 steps): 4.6 min on 16 vCPUs (Intel Xeon)"}, {"method": "HSE06+D3", "program": "our DFT code", "values": {"volume": 13.92, "a": 5.431, "b": 4.01, "c": 7.67}, "minus_measured": {"volume": -0.51, "a": -0.052, "b": -0.046, "c": -0.116}, "volume_above_measured_percent": -3.5, "vCPU_hours": 5.3, "longest_run": "Our DFT code, HSE06+D3 single point (12 atoms, 90 k-points, spin-polarised): 7.3 min on 16 vCPUs (AMD EPYC)"}, {"method": "HSEsol", "program": "our DFT code", "values": {"volume": 14.19, "a": 5.496, "b": 4.019, "c": 7.707}, "minus_measured": {"volume": -0.24, "a": 0.013, "b": -0.037, "c": -0.079}, "volume_above_measured_percent": -1.7, "vCPU_hours": 3.9, "longest_run": "Our DFT code, HSEsol relaxation (12 atoms, 90 k-points, 5 steps): 5.7 min on 16 vCPUs (AMD EPYC)"}, {"method": "PBE0", "program": "our DFT code", "values": {"volume": 14.66, "a": 5.585, "b": 4.045, "c": 7.787}, "minus_measured": {"volume": 0.23, "a": 0.102, "b": -0.011, "c": 0.001}, "volume_above_measured_percent": 1.6, "vCPU_hours": 5.2, "longest_run": "Our DFT code, PBE0 relaxation (12 atoms, 90 k-points, 5 steps): 6.5 min on 16 vCPUs (Intel Xeon)"}, {"method": "r²SCAN0", "program": "our DFT code", "values": {"volume": 14.43, "a": 5.567, "b": 4.019, "c": 7.739}, "minus_measured": {"volume": 0.0, "a": 0.084, "b": -0.037, "c": -0.047}, "volume_above_measured_percent": 0.0, "vCPU_hours": 4.2, "longest_run": "Our DFT code, r²SCAN0 relaxation (12 atoms, 90 k-points, 6 steps): 5.3 min on 16 vCPUs (AMD EPYC)"}, {"method": "r²SCANh", "program": "our DFT code", "values": {"volume": 14.53, "a": 5.561, "b": 4.046, "c": 7.749}, "minus_measured": {"volume": 0.1, "a": 0.078, "b": -0.01, "c": -0.037}, "volume_above_measured_percent": 0.7, "vCPU_hours": 3.1, "longest_run": "Our DFT code, r²SCANh relaxation (12 atoms, 90 k-points, 5 steps): 5.2 min on 16 vCPUs (AMD EPYC)"}]}, "without_a_value": [{"methods": ["HSE06 in VASP"], "why": "It gave no result. The cell is over our size limit for HSE06 in VASP, which counts its volume, electrons and k-points."}]}